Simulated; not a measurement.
{"formula": "HfV2", "space_group": "Fd-3m", "property": "cell", "units": {"volume": "Å³ per atom", "a": "Å"}, "notes": ["The measured volume is a single paper's, mostly at room temperature, and other papers' can differ from it by 1 or 2%.", "A calculated cell leaves out zero-point and thermal expansion, unless its method names them.", "The starting structure is a measured one from the Crystallography Open Database, with 6 atoms in the primitive cell.", "Each ground state has the lowest of a few collinear magnetic orders, which needn't be the real crystal's.", "A method without structure_from relaxed the crystal itself. Its time sums all of its runs on this crystal, with any search of magnetic orders. A method with structure_from starts from that ground state, whose runs its time leaves out, and so does one with relaxed_again_from, which then relaxes the crystal by its own method. Runs on elements and free atoms, which many crystals share, are mostly left out too. Machines differ, so like runs' times can differ severalfold. K-points are counted before symmetry."], "measured": [{"quantity": "volume", "value": 16.8, "conditions": "at an unlisted temperature", "source": "Rapp and Benediktsson, Physics Letters A 74, 449, 1979; COD 1538991"}, {"quantity": "a", "value": 7.387, "conditions": "at an unlisted temperature", "source": "Rapp and Benediktsson, Physics Letters A 74, 449, 1979; COD 1538991"}], "calculated": {"learned potentials": [{"method": "MACE-MPA-0 (a learned potential that was trained on PBE), at its own relaxed structure and not DFT's", "program": "UPET 0.3.1; MACE 0.3.16; ASE 3.30", "calculation": "a look by learned potentials", "values": {"volume": 16.15}, "minus_measured": {"volume": -0.65}, "vCPU_hours": 0.28, "longest_run": "The learned potentials MACE-MPA-0, PET-MAD, PET-OMat and PET-OMATPES, relaxation in each (24 atoms): 37 s on 4 vCPUs (AMD EPYC)", "time_is_shared_with": ["PET-OMATPES", "PET-OMat"]}, {"method": "PET-OMat (a learned potential that was trained on PBE), at its own relaxed structure and not DFT's", "program": "UPET 0.3.1; MACE 0.3.16; ASE 3.30", "calculation": "a look by learned potentials", "qualified_as": {"volume": "in space group I4_1/amd"}, "values": {"volume": 16.34}, "minus_measured": {"volume": -0.46}, "vCPU_hours": 0.28, "longest_run": "The learned potentials MACE-MPA-0, PET-MAD, PET-OMat and PET-OMATPES, relaxation in each (24 atoms): 37 s on 4 vCPUs (AMD EPYC)", "time_is_shared_with": ["PET-OMATPES", "MACE-MPA-0"]}, {"method": "PET-OMATPES (a learned potential that was trained on r²SCAN), at its own relaxed structure and not DFT's", "program": "UPET 0.3.1; MACE 0.3.16; ASE 3.30", "calculation": "a look by learned potentials", "qualified_as": {"volume": "in space group I4_1/amd"}, "values": {"volume": 16.59}, "minus_measured": {"volume": -0.21}, "vCPU_hours": 0.28, "longest_run": "The learned potentials MACE-MPA-0, PET-MAD, PET-OMat and PET-OMATPES, relaxation in each (24 atoms): 37 s on 4 vCPUs (AMD EPYC)", "time_is_shared_with": ["PET-OMat", "MACE-MPA-0"]}], "the local density approximation": [{"method": "LDA", "program": "our DFT code", "values": {"volume": 15.12, "a": 7.133}, "minus_measured": {"volume": -1.68, "a": -0.254}, "volume_above_measured_percent": -10.0, "magnetic_order": "none", "vCPU_hours": 0.53, "longest_run": "Our DFT code, LDA single point (12 atoms, 216 k-points, spin-polarised, light settings): 2.2 min on 4 vCPUs (Intel Xeon)"}], "GGAs": [{"method": "AM05", "program": "VASP 6.6.1", "values": {"volume": 15.67, "a": 7.218}, "minus_measured": {"volume": -1.13, "a": -0.169}, "volume_above_measured_percent": -6.7, "magnetic_order": "none"}, {"method": "BLYP", "program": "our DFT code", "values": {"volume": 16.77, "a": 7.384}, "minus_measured": {"volume": -0.03, "a": -0.003}, "volume_above_measured_percent": -0.1, "magnetic_order": "none", "vCPU_hours": 0.66, "longest_run": "Our DFT code, BLYP single point (12 atoms, 216 k-points, spin-polarised, light settings): 3.2 min on 4 vCPUs (Intel Xeon)"}, {"method": "PBE", "program": "VASP 6.6.1", "values": {"volume": 16.33, "a": 7.318}, "minus_measured": {"volume": -0.47, "a": -0.069}, "volume_above_measured_percent": -2.8, "magnetic_order": "none"}, {"method": "PBE", "program": "our DFT code", "values": {"volume": 16.33, "a": 7.319}, "minus_measured": {"volume": -0.47, "a": -0.068}, "volume_above_measured_percent": -2.8, "magnetic_order": "none", "vCPU_hours": 0.57, "longest_run": "Our DFT code, PBE single point (12 atoms, 256 k-points, spin-polarised, light settings): 2.1 min on 4 vCPUs (Intel Xeon)"}, {"method": "PBEsol", "program": "our DFT code", "values": {"volume": 15.67, "a": 7.218}, "minus_measured": {"volume": -1.13, "a": -0.169}, "volume_above_measured_percent": -6.7, "magnetic_order": "none", "vCPU_hours": 0.53, "longest_run": "Our DFT code, PBEsol single point (12 atoms, 256 k-points, spin-polarised, light settings): 2.1 min on 4 vCPUs (Intel Xeon)"}, {"method": "PBEsol", "program": "VASP 6.6.1", "values": {"volume": 15.68, "a": 7.22}, "minus_measured": {"volume": -1.12, "a": -0.167}, "volume_above_measured_percent": -6.6, "magnetic_order": "none"}, {"method": "revPBE", "program": "our DFT code", "values": {"volume": 16.65, "a": 7.365}, "minus_measured": {"volume": -0.15, "a": -0.022}, "volume_above_measured_percent": -0.9, "magnetic_order": "ferromagnetic, undecided", "vCPU_hours": 0.74, "longest_run": "Our DFT code, revPBE single point (12 atoms, 256 k-points, spin-polarised, light settings): 3.2 min on 4 vCPUs (Intel Xeon)"}, {"method": "RPBE", "program": "our DFT code", "values": {"volume": 16.77, "a": 7.383}, "minus_measured": {"volume": -0.03, "a": -0.004}, "volume_above_measured_percent": -0.2, "magnetic_order": "ferromagnetic, undecided", "vCPU_hours": 0.68, "longest_run": "Our DFT code, RPBE single point (12 atoms, 256 k-points, spin-polarised, light settings): 2.5 min on 4 vCPUs (Intel Xeon)"}], "GGAs with dispersion forces": [{"method": "BEEF-vdW", "program": "VASP 6.6.1", "values": {"volume": 16.38, "a": 7.326}, "minus_measured": {"volume": -0.42, "a": -0.061}, "volume_above_measured_percent": -2.5, "magnetic_order": "none"}, {"method": "optB86b-vdW", "program": "VASP 6.6.1", "values": {"volume": 15.88, "a": 7.25}, "minus_measured": {"volume": -0.92, "a": -0.137}, "volume_above_measured_percent": -5.5, "magnetic_order": "none"}, {"method": "optB88-vdW", "program": "VASP 6.6.1", "values": {"volume": 16.06, "a": 7.278}, "minus_measured": {"volume": -0.74, "a": -0.109}, "volume_above_measured_percent": -4.4, "magnetic_order": "none"}, {"method": "PBE+D3", "program": "our DFT code", "values": {"volume": 15.67, "a": 7.218}, "minus_measured": {"volume": -1.13, "a": -0.169}, "volume_above_measured_percent": -6.7, "magnetic_order": "none", "vCPU_hours": 0.54, "longest_run": "Our DFT code, PBE+D3 single point (12 atoms, 256 k-points, spin-polarised, light settings): 2.2 min on 4 vCPUs (Intel Xeon)"}, {"method": "rev-vdW-DF2", "program": "VASP 6.6.1", "values": {"volume": 15.91, "a": 7.255}, "minus_measured": {"volume": -0.89, "a": -0.132}, "volume_above_measured_percent": -5.3, "magnetic_order": "none"}, {"method": "revPBE+D3", "program": "our DFT code", "values": {"volume": 15.41, "a": 7.178}, "minus_measured": {"volume": -1.39, "a": -0.209}, "volume_above_measured_percent": -8.3, "magnetic_order": "none", "vCPU_hours": 0.49, "longest_run": "Our DFT code, revPBE+D3 single point (12 atoms, 216 k-points, spin-polarised, light settings): 2.5 min on 4 vCPUs (Intel Xeon)"}, {"method": "rVV10", "program": "VASP 6.6.1", "values": {"volume": 16.51, "a": 7.344}, "minus_measured": {"volume": -0.29, "a": -0.043}, "volume_above_measured_percent": -1.7, "magnetic_order": "none"}, {"method": "vdW-DF-cx", "program": "VASP 6.6.1", "values": {"volume": 15.71, "a": 7.224}, "minus_measured": {"volume": -1.09, "a": -0.163}, "volume_above_measured_percent": -6.5, "magnetic_order": "none"}, {"method": "vdW-DF2", "program": "VASP 6.6.1", "values": {"volume": 17.09, "a": 7.43}, "minus_measured": {"volume": 0.29, "a": 0.043}, "volume_above_measured_percent": 1.7, "magnetic_order": "none"}, {"method": "vdW-DF3-opt2", "program": "VASP 6.6.1", "values": {"volume": 15.85, "a": 7.245}, "minus_measured": {"volume": -0.95, "a": -0.142}, "volume_above_measured_percent": -5.7, "magnetic_order": "none"}], "meta-GGAs": [{"method": "LAK", "program": "VASP 6.6.1", "values": {"volume": 17.79}, "minus_measured": {"volume": 0.99}, "volume_above_measured_percent": 5.9, "magnetic_order": "antiferromagnetic"}, {"method": "MS2", "program": "VASP 6.6.1", "notes": ["In our tests on magnetic metals, MS2's runs in VASP on one structure settled in states up to 0.17 eV per atom apart."], "values": {"volume": 15.99, "a": 7.267}, "minus_measured": {"volume": -0.81, "a": -0.12}, "volume_above_measured_percent": -4.8, "magnetic_order": "antiferromagnetic, undecided"}, {"method": "revTPSS", "program": "VASP 6.6.1", "values": {"volume": 15.84, "a": 7.243}, "minus_measured": {"volume": -0.96, "a": -0.144}, "volume_above_measured_percent": -5.7, "magnetic_order": "none"}, {"method": "r²SCAN", "program": "our DFT code", "values": {"volume": 16.77}, "minus_measured": {"volume": -0.03}, "volume_above_measured_percent": -0.2, "magnetic_order": "antiferromagnetic", "vCPU_hours": 4.7, "H100_GPU_hours": 0.0042, "longest_run": "Our DFT code, r²SCAN relaxation (12 atoms, 245 k-points, spin-polarised, 9 steps): 4.8 min on 16 vCPUs (Intel Xeon)"}, {"method": "r²SCAN", "program": "VASP 6.6.1", "values": {"volume": 16.74}, "minus_measured": {"volume": -0.06}, "volume_above_measured_percent": -0.3, "magnetic_order": "antiferromagnetic"}, {"method": "r²SCAN", "program": "ABINIT 10.8.3", "values": {"volume": 16.82}, "minus_measured": {"volume": 0.02}, "volume_above_measured_percent": 0.1, "magnetic_order": "antiferromagnetic"}, {"method": "r²SCAN+D3", "program": "our DFT code", "values": {"volume": 16.31, "a": 7.316}, "minus_measured": {"volume": -0.49, "a": -0.071}, "volume_above_measured_percent": -2.9, "magnetic_order": "ferrimagnetic, undecided", "vCPU_hours": 3.9, "longest_run": "Our DFT code, r²SCAN+D3 single point (12 atoms, 216 k-points, spin-polarised, light settings): 2.8 min on 4 vCPUs (Intel Xeon)", "notes_on_the_results": {"notes": ["Its ground state is ferrimagnetic by opposed spins, unequal in size or number, on sites that are all alike in the starting structure."]}}, {"method": "r²SCAN+D4", "program": "our DFT code", "values": {"volume": 16.66}, "minus_measured": {"volume": -0.14}, "volume_above_measured_percent": -0.8, "magnetic_order": "antiferromagnetic", "vCPU_hours": 5.4, "longest_run": "Our DFT code, r²SCAN+D4 single point (12 atoms, 216 k-points, spin-polarised, light settings): 3.9 min on 4 vCPUs (Intel Xeon)"}, {"method": "r²SCAN+rVV10", "program": "our DFT code", "values": {"volume": 16.58}, "minus_measured": {"volume": -0.22}, "volume_above_measured_percent": -1.3, "magnetic_order": "ferrimagnetic", "vCPU_hours": 9.2, "longest_run": "Our DFT code, r²SCAN+rVV10 relaxation (12 atoms, 245 k-points, spin-polarised, 17 steps): 8.8 min on 16 vCPUs (Intel Xeon)", "notes_on_the_results": {"notes": ["Its relaxed structure has space group I4_122, to within 0.1 Å.", "Its ground state is ferrimagnetic by opposed spins, unequal in size or number, on sites that are all alike in the starting structure."]}}, {"method": "SCAN", "program": "VASP 6.6.1", "values": {"volume": 16.33}, "minus_measured": {"volume": -0.47}, "volume_above_measured_percent": -2.8, "magnetic_order": "antiferromagnetic"}], "hybrid functionals": [{"method": "B3LYP", "program": "our DFT code", "values": {"volume": 17.6}, "minus_measured": {"volume": 0.8}, "volume_above_measured_percent": 4.8, "magnetic_order": "antiferromagnetic", "vCPU_hours": 47, "H100_GPU_hours": 0.0042, "longest_run": "Our DFT code, B3LYP relaxation (12 atoms, 64 k-points, spin-polarised, 8 steps): 29 min on 16 vCPUs (AMD EPYC)"}, {"method": "HSE06", "program": "our DFT code", "values": {"volume": 17.42}, "minus_measured": {"volume": 0.62}, "volume_above_measured_percent": 3.7, "magnetic_order": "antiferromagnetic", "vCPU_hours": 22, "H100_GPU_hours": 0.0042, "longest_run": "Our DFT code, HSE06 relaxation (12 atoms, 64 k-points, spin-polarised, 6 steps): 34 min on 16 vCPUs (AMD EPYC)"}, {"method": "HSE06+D3", "program": "our DFT code", "values": {"volume": 16.36}, "minus_measured": {"volume": -0.44}, "volume_above_measured_percent": -2.6, "magnetic_order": "antiferromagnetic", "vCPU_hours": 20, "longest_run": "Our DFT code, HSE06+D3 relaxation (12 atoms, 64 k-points, spin-polarised, 7 steps): 26 min on 16 vCPUs (AMD EPYC)"}, {"method": "HSEsol", "program": "our DFT code", "values": {"volume": 16.78}, "minus_measured": {"volume": -0.02}, "volume_above_measured_percent": -0.1, "magnetic_order": "antiferromagnetic", "vCPU_hours": 17, "H100_GPU_hours": 0.0042, "longest_run": "Our DFT code, HSEsol relaxation (12 atoms, 64 k-points, spin-polarised, 9 steps): 23 min on 16 vCPUs (AMD EPYC)"}, {"method": "PBE0", "program": "our DFT code", "values": {"volume": 17.44}, "minus_measured": {"volume": 0.64}, "volume_above_measured_percent": 3.8, "magnetic_order": "antiferromagnetic", "vCPU_hours": 29, "H100_GPU_hours": 0.0042, "longest_run": "Our DFT code, PBE0 relaxation (12 atoms, 64 k-points, spin-polarised, 8 steps): 33 min on 16 vCPUs (AMD EPYC)"}, {"method": "r²SCAN0", "program": "our DFT code", "values": {"volume": 17.73}, "minus_measured": {"volume": 0.93}, "volume_above_measured_percent": 5.6, "magnetic_order": "antiferromagnetic", "vCPU_hours": 24, "H100_GPU_hours": 0.0042, "longest_run": "Our DFT code, r²SCAN0 single point (12 atoms, 64 k-points, spin-polarised): 27 min on 16 vCPUs (Intel Xeon)"}, {"method": "r²SCANh", "program": "our DFT code", "values": {"volume": 17.22}, "minus_measured": {"volume": 0.42}, "volume_above_measured_percent": 2.5, "magnetic_order": "antiferromagnetic", "vCPU_hours": 16, "H100_GPU_hours": 0.0042, "longest_run": "Our DFT code, r²SCANh relaxation (12 atoms, 64 k-points, spin-polarised, 6 steps): 14 min on 16 vCPUs (Intel Xeon)"}]}, "without_a_value": [{"methods": ["PBE+U in our DFT code"], "why": "Our set-up doesn't run it: PBE+U's Hubbard U and elements' energies were fitted to oxides, and don't hold in an alloy."}, {"methods": ["r²SCAN-L in VASP"], "why": "It gave no result. The electrons did not reach self-consistency."}, {"methods": ["OFR2 in VASP"], "why": "It gave no result. The electrons settled in another state when the bands were calculated."}], "notes_on_the_results": {"notes_on_several_methods": [{"methods": ["LAK", "r²SCAN", "r²SCAN+D4", "SCAN"], "note": "Its relaxed structure has space group I4_1/amd, to within 0.1 Å."}, {"methods": ["B3LYP", "HSE06", "HSE06+D3", "HSEsol", "PBE0", "r²SCAN0", "r²SCANh"], "note": "Its relaxed structure has space group I4_1/amd."}]}}